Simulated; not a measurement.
{"formula": "ZrO2", "space_group": "P2_1/c", "property": "formation and cohesive energy", "units": {"formation energy": "eV per atom", "cohesive energy": "eV per atom"}, "notes": ["A measured enthalpy of formation is usually for about 298 K, and from the elements in their standard states. It includes zero-point motion and the heat that the compound and its elements take up from 0 K, which a calculated formation energy leaves out.", "The measured volume is a single paper's, mostly at room temperature, and other papers' can differ from it by 1 or 2%.", "The starting structure is a measured one from the Crystallography Open Database, with 12 atoms in the primitive cell.", "A method without structure_from relaxed the crystal itself. Its time sums all of its runs on this crystal, with any search of magnetic orders. A method with structure_from starts from that ground state, whose runs its time leaves out, and so does one with relaxed_again_from, which then relaxes the crystal by its own method. Runs on elements and free atoms, which many crystals share, are mostly left out too. Machines differ, so like runs' times can differ severalfold. K-points are counted before symmetry."], "measured": [{"quantity": "enthalpy of formation", "value": -3.802, "conditions": "at 298.15 K, taken here to be of the form with space group P2_1/c", "source": "quoted by Jacob and Waseda, Metallurgical and Materials Transactions B, 1995"}, {"quantity": "cohesive energy", "value": 7.59, "conditions": "as an enthalpy, which we made from the first enthalpy of formation above and the elements' measured enthalpies of atomisation at 298 K", "source": "for the elements, McBride et al., NASA Glenn Coefficients for Calculating Thermodynamic Properties of Individual Species, 2002; Cox et al., CODATA Key Values for Thermodynamics, 1989", "remark": "Vibrations, and the free atoms' spin–orbit coupling, usually put such a value below the cohesive energy that is calculated without them, most of all with light or with heavy elements."}], "calculated": {"the local density approximation": [{"method": "LDA", "program": "our DFT code", "notes": ["Its PAW files were made for PBE, and in tests two programs' LDA formation energies typically differed by 0.01 eV per atom, and by 0.02 in oxides."], "values": {"formation energy": -3.819}, "minus_measured": {"formation energy": -0.017}, "volume_above_measured_percent": -3.3, "vCPU_hours": 0.084, "longest_run": "Our DFT code, LDA relaxation (12 atoms, 72 k-points, 8 steps): 24 s on 4 vCPUs (Intel Xeon)"}], "GGAs": [{"method": "BLYP", "program": "our DFT code", "values": {"formation energy": -3.572}, "minus_measured": {"formation energy": 0.23}, "volume_above_measured_percent": 5.6, "vCPU_hours": 0.12, "longest_run": "Our DFT code, BLYP relaxation (12 atoms, 72 k-points, 11 steps): 47 s on 4 vCPUs (Intel Xeon)"}, {"method": "PBE", "program": "our DFT code", "values": {"formation energy": -3.419}, "minus_measured": {"formation energy": 0.383}, "volume_above_measured_percent": 2.5, "vCPU_hours": 0.077, "longest_run": "Our DFT code, PBE relaxation (12 atoms, 72 k-points, 8 steps): 33 s on 4 vCPUs (Intel Xeon)"}, {"method": "PBEsol", "program": "our DFT code", "values": {"formation energy": -3.522}, "minus_measured": {"formation energy": 0.28}, "volume_above_measured_percent": -0.9, "vCPU_hours": 0.092, "longest_run": "Our DFT code, PBEsol relaxation (12 atoms, 72 k-points, 8 steps): 32 s on 4 vCPUs (Intel Xeon)"}, {"method": "revPBE", "program": "our DFT code", "values": {"formation energy": -3.245}, "minus_measured": {"formation energy": 0.557}, "volume_above_measured_percent": 4.1, "vCPU_hours": 0.091, "longest_run": "Our DFT code, revPBE relaxation (12 atoms, 72 k-points, 8 steps): 34 s on 4 vCPUs (Intel Xeon)"}, {"method": "RPBE", "program": "our DFT code", "values": {"formation energy": -3.229}, "minus_measured": {"formation energy": 0.573}, "volume_above_measured_percent": 4.8, "vCPU_hours": 0.084, "longest_run": "Our DFT code, RPBE relaxation (12 atoms, 72 k-points, 8 steps): 35 s on 4 vCPUs (Intel Xeon)"}], "GGAs with dispersion forces": [{"method": "BEEF-vdW", "program": "VASP 6.6.1", "values": {"formation energy": -3.437}, "minus_measured": {"formation energy": 0.365}, "volume_above_measured_percent": 3.3}, {"method": "optB86b-vdW", "program": "VASP 6.6.1", "values": {"formation energy": -3.646}, "minus_measured": {"formation energy": 0.156}, "volume_above_measured_percent": 0.3}, {"method": "optB88-vdW", "program": "VASP 6.6.1", "values": {"formation energy": -3.741}, "minus_measured": {"formation energy": 0.061}, "volume_above_measured_percent": 1.5}, {"method": "PBE+D3", "program": "our DFT code", "values": {"formation energy": -3.484}, "minus_measured": {"formation energy": 0.318}, "volume_above_measured_percent": 0.5, "vCPU_hours": 0.09, "longest_run": "Our DFT code, PBE+D3 relaxation (12 atoms, 72 k-points, 8 steps): 32 s on 4 vCPUs (Intel Xeon)"}, {"method": "rev-vdW-DF2", "program": "VASP 6.6.1", "values": {"formation energy": -3.634}, "minus_measured": {"formation energy": 0.168}, "volume_above_measured_percent": 0.7}, {"method": "revPBE+D3", "program": "our DFT code", "values": {"formation energy": -3.382}, "minus_measured": {"formation energy": 0.42}, "volume_above_measured_percent": -0.1, "vCPU_hours": 0.076, "longest_run": "Our DFT code, revPBE+D3 relaxation (12 atoms, 72 k-points, 8 steps): 21 s on 4 vCPUs (AMD EPYC)"}, {"method": "rVV10", "program": "VASP 6.6.1", "values": {"formation energy": -3.652}, "minus_measured": {"formation energy": 0.15}, "volume_above_measured_percent": 3.8}, {"method": "vdW-DF-cx", "program": "VASP 6.6.1", "values": {"formation energy": -3.585}, "minus_measured": {"formation energy": 0.217}, "volume_above_measured_percent": -0.9}, {"method": "vdW-DF2", "program": "VASP 6.6.1", "values": {"formation energy": -3.787}, "minus_measured": {"formation energy": 0.015}, "volume_above_measured_percent": 7.4}, {"method": "vdW-DF3-opt2", "program": "VASP 6.6.1", "values": {"formation energy": -3.674}, "minus_measured": {"formation energy": 0.128}, "volume_above_measured_percent": 0.3}], "meta-GGAs": [{"method": "LAK", "program": "VASP 6.6.1", "values": {"formation energy": -3.761}, "minus_measured": {"formation energy": 0.041}, "volume_above_measured_percent": 3.7}, {"method": "MS2", "program": "VASP 6.6.1", "values": {"formation energy": -3.563}, "minus_measured": {"formation energy": 0.239}, "volume_above_measured_percent": 0.3}, {"method": "revTPSS", "program": "VASP 6.6.1", "notes": ["In our tests this functional took one or more elements, which it isn't run on, to energies that seem too low by over 0.1 eV per atom. A compound could do the same."], "values": {"formation energy": -3.472}, "minus_measured": {"formation energy": 0.33}, "volume_above_measured_percent": 0.6}, {"method": "r²SCAN", "program": "our DFT code", "notes": ["Its formation energy is from ω-Zr (space group P6/mmm, lower in r²SCAN than its usual form) and O₂ molecules."], "values": {"formation energy": -3.742, "cohesive energy": 7.53}, "minus_measured": {"formation energy": 0.06, "cohesive energy": -0.06}, "volume_above_measured_percent": 0.7, "vCPU_hours": 0.16, "longest_run": "Our DFT code, r²SCAN relaxation (12 atoms, 72 k-points, 6 steps): 70 s on 4 vCPUs (Intel Xeon)"}, {"method": "r²SCAN", "program": "VASP 6.6.1", "notes": ["Its formation energy is from ω-Zr (space group P6/mmm, lower in r²SCAN than its usual form) and O₂ molecules."], "values": {"formation energy": -3.753, "cohesive energy": 7.52}, "minus_measured": {"formation energy": 0.049, "cohesive energy": -0.07}, "volume_above_measured_percent": 0.6}, {"method": "r²SCAN+D3", "program": "our DFT code", "values": {"formation energy": -3.775}, "minus_measured": {"formation energy": 0.027}, "volume_above_measured_percent": -0.4, "vCPU_hours": 0.12, "longest_run": "Our DFT code, r²SCAN+D3 relaxation (12 atoms, 72 k-points, 8 steps): 30 s on 4 vCPUs (AMD EPYC)"}, {"method": "r²SCAN+D4", "program": "our DFT code", "values": {"formation energy": -3.797}, "minus_measured": {"formation energy": 0.005}, "volume_above_measured_percent": -0.1, "vCPU_hours": 0.13, "longest_run": "Our DFT code, r²SCAN+D4 relaxation (12 atoms, 72 k-points, 8 steps): 48 s on 4 vCPUs (Intel Xeon)"}, {"method": "r²SCAN+rVV10", "program": "our DFT code", "notes": ["Its formation energy is from ω-Zr (space group P6/mmm, lower in r²SCAN+rVV10 than its usual form) and O₂ molecules."], "values": {"formation energy": -3.802, "cohesive energy": 7.69}, "minus_measured": {"formation energy": 0.0, "cohesive energy": 0.1}, "volume_above_measured_percent": -0.4, "vCPU_hours": 0.21, "longest_run": "Our DFT code, r²SCAN+rVV10 relaxation (12 atoms, 72 k-points, 8 steps): 24 s on 16 vCPUs (Intel Xeon)"}, {"method": "SCAN", "program": "VASP 6.6.1", "values": {"formation energy": -3.786}, "minus_measured": {"formation energy": 0.016}, "volume_above_measured_percent": 0.5}], "hybrid functionals": [{"method": "B3LYP", "program": "our DFT code", "values": {"formation energy": -3.77}, "minus_measured": {"formation energy": 0.032}, "volume_above_measured_percent": 2.7, "vCPU_hours": 1.0, "longest_run": "Our DFT code, B3LYP relaxation (12 atoms, 3×3×3 k-mesh, 8 steps): 2.8 min on 16 vCPUs (Intel Xeon)"}, {"method": "HSE06", "program": "our DFT code", "values": {"formation energy": -3.599}, "minus_measured": {"formation energy": 0.203}, "volume_above_measured_percent": -0.2, "vCPU_hours": 0.88, "longest_run": "Our DFT code, HSE06 single point with band energies (12 atoms, 40 k-points, bands at 3 k-points): 91 s on 16 vCPUs (Intel Xeon)"}, {"method": "HSE06+D3", "program": "our DFT code", "values": {"formation energy": -3.641}, "minus_measured": {"formation energy": 0.161}, "volume_above_measured_percent": -2.7, "vCPU_hours": 0.74, "longest_run": "Our DFT code, HSE06+D3 relaxation (12 atoms, 3×3×3 k-mesh, 6 steps): 74 s on 16 vCPUs (AMD EPYC)"}, {"method": "HSEsol", "program": "our DFT code", "values": {"formation energy": -3.695}, "minus_measured": {"formation energy": 0.107}, "volume_above_measured_percent": -2.3, "vCPU_hours": 0.54, "longest_run": "Our DFT code, r²SCAN relaxation (12 atoms, 72 k-points, 6 steps): 70 s on 4 vCPUs (Intel Xeon)"}, {"method": "PBE0", "program": "our DFT code", "values": {"formation energy": -3.617}, "minus_measured": {"formation energy": 0.185}, "volume_above_measured_percent": -0.1, "vCPU_hours": 0.56, "longest_run": "Our DFT code, r²SCAN relaxation (12 atoms, 72 k-points, 6 steps): 70 s on 4 vCPUs (Intel Xeon)"}, {"method": "r²SCAN0", "program": "our DFT code", "values": {"formation energy": -3.83}, "minus_measured": {"formation energy": -0.028}, "volume_above_measured_percent": -0.9, "vCPU_hours": 0.69, "longest_run": "Our DFT code, r²SCAN0 relaxation (12 atoms, 3×3×3 k-mesh, 7 steps): 88 s on 16 vCPUs (AMD EPYC)"}, {"method": "r²SCANh", "program": "our DFT code", "values": {"formation energy": -3.778}, "minus_measured": {"formation energy": 0.024}, "volume_above_measured_percent": 0.0, "vCPU_hours": 0.64, "longest_run": "Our DFT code, r²SCAN relaxation (12 atoms, 72 k-points, 6 steps): 70 s on 4 vCPUs (Intel Xeon)"}]}, "without_a_value": [{"methods": ["AM05 in VASP"], "why": "It gave no result. The electrons did not reach self-consistency."}, {"methods": ["OFR2 in VASP"], "why": "Our set-up doesn't run it."}]}